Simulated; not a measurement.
{"formula": "Bi2O3", "space_group": "P2_1/c", "property": "stiffness", "units": {"bulk modulus": "GPa"}, "notes": ["Crystals usually soften as they warm, so a modulus that is measured at room temperature tends to lie below the true one at 0 K.", "The starting structure is a measured one from the Crystallography Open Database, with 20 atoms in the primitive cell.", "A method without structure_from relaxed the crystal itself. Its time sums all of its runs on this crystal, with any search of magnetic orders. A method with structure_from starts from that ground state, whose runs its time leaves out, and so does one with relaxed_again_from, which then relaxes the crystal by its own method. Runs on elements and free atoms, which many crystals share, are mostly left out too. Machines differ, so like runs' times can differ severalfold. K-points are counted before symmetry."], "measured": [{"quantity": "bulk modulus", "value": 85.4, "conditions": "where a natural mineral sample gave 107 GPa, at room temperature, by x-ray diffraction under pressure, on a powder", "source": "Pereira et al., arXiv:1402.2200, 2014"}], "calculated": {"hybrid functionals": [{"method": "B3LYP, Hill's mean", "program": "dft", "structure_from": "B3LYP", "calculation": "small strains in a hybrid", "notes": ["The DFT code strained the relaxed crystal in B3LYP. Its stresses are corrected for a coarse k-mesh by runs of r²SCAN."], "values": {"bulk modulus": 31.3}, "minus_measured": {"bulk modulus": -54.1}, "vCPU_hours": 11, "longest_run": "B3LYP relaxation in a fixed cell for the elastic constants (20 atoms, 12 k-points, 5 steps): 6.0 min on 16 vCPUs (Intel Xeon)", "time_is_shared_with": ["B3LYP, Reuss's bound, as under hydrostatic pressure"]}, {"method": "B3LYP, Reuss's bound, as under hydrostatic pressure", "program": "dft", "structure_from": "B3LYP", "calculation": "small strains in a hybrid", "notes": ["The DFT code strained the relaxed crystal in B3LYP. Its stresses are corrected for a coarse k-mesh by runs of r²SCAN."], "values": {"bulk modulus": 24.2}, "minus_measured": {"bulk modulus": -61.2}, "vCPU_hours": 11, "longest_run": "B3LYP relaxation in a fixed cell for the elastic constants (20 atoms, 12 k-points, 5 steps): 6.0 min on 16 vCPUs (Intel Xeon)", "time_is_shared_with": ["B3LYP, Hill's mean"]}, {"method": "HSE06+D3, Hill's mean", "program": "dft", "structure_from": "HSE06+D3", "calculation": "small strains in HSE06", "notes": ["The DFT code strained the relaxed crystal in HSE06+D3. Its stresses are corrected for a coarse k-mesh by runs of r²SCAN+rVV10."], "values": {"bulk modulus": 68.0}, "minus_measured": {"bulk modulus": -17.4}, "vCPU_hours": 18, "longest_run": "HSE06+D3 relaxation in a fixed cell for the elastic constants (20 atoms, 24 k-points, 6 steps): 10 min on 16 vCPUs (Intel Xeon)", "time_is_shared_with": ["HSE06+D3, Reuss's bound, as under hydrostatic pressure"]}, {"method": "HSE06+D3, on the crystal relaxed again in that, Hill's mean", "program": "dft", "relaxed_again_from": "HSE06", "calculation": "small strains in HSE06", "values": {"bulk modulus": 68.1}, "minus_measured": {"bulk modulus": -17.3}, "vCPU_hours": 18, "longest_run": "HSE06+D3 relaxation in a fixed cell for the elastic constants (20 atoms, 24 k-points, 5 steps): 8.7 min on 16 vCPUs (Intel Xeon)", "time_is_shared_with": ["HSE06+D3, on the crystal relaxed again in that, Reuss's bound, as under hydrostatic pressure"], "notes_on_the_results": {"notes": ["The DFT code relaxed the crystal again in HSE06+D3, to a volume 6.7% smaller than in HSE06, and strained it in HSE06+D3. Its stresses are corrected for a coarse k-mesh by runs of r²SCAN+rVV10."]}}, {"method": "HSE06+D3, on the crystal relaxed again in that, Reuss's bound, as under hydrostatic pressure", "program": "dft", "relaxed_again_from": "HSE06", "calculation": "small strains in HSE06", "values": {"bulk modulus": 63.4}, "minus_measured": {"bulk modulus": -22.0}, "vCPU_hours": 18, "longest_run": "HSE06+D3 relaxation in a fixed cell for the elastic constants (20 atoms, 24 k-points, 5 steps): 8.7 min on 16 vCPUs (Intel Xeon)", "time_is_shared_with": ["HSE06+D3, on the crystal relaxed again in that, Hill's mean"], "notes_on_the_results": {"notes": ["The DFT code relaxed the crystal again in HSE06+D3, to a volume 6.7% smaller than in HSE06, and strained it in HSE06+D3. Its stresses are corrected for a coarse k-mesh by runs of r²SCAN+rVV10."]}}, {"method": "HSE06+D3, Reuss's bound, as under hydrostatic pressure", "program": "dft", "structure_from": "HSE06+D3", "calculation": "small strains in HSE06", "notes": ["The DFT code strained the relaxed crystal in HSE06+D3. Its stresses are corrected for a coarse k-mesh by runs of r²SCAN+rVV10."], "values": {"bulk modulus": 63.4}, "minus_measured": {"bulk modulus": -22.0}, "vCPU_hours": 18, "longest_run": "HSE06+D3 relaxation in a fixed cell for the elastic constants (20 atoms, 24 k-points, 6 steps): 10 min on 16 vCPUs (Intel Xeon)", "time_is_shared_with": ["HSE06+D3, Hill's mean"]}, {"method": "HSEsol, Hill's mean", "program": "dft", "structure_from": "HSEsol", "calculation": "small strains in a hybrid", "notes": ["The DFT code strained the relaxed crystal in HSEsol. Its stresses are corrected for a coarse k-mesh by runs of r²SCAN."], "values": {"bulk modulus": 57.5}, "minus_measured": {"bulk modulus": -27.9}, "vCPU_hours": 15, "longest_run": "HSEsol relaxation in a fixed cell for the elastic constants (20 atoms, 24 k-points, 6 steps): 7.2 min on 16 vCPUs (Intel Xeon)", "time_is_shared_with": ["HSEsol, Reuss's bound, as under hydrostatic pressure"]}, {"method": "HSEsol, Reuss's bound, as under hydrostatic pressure", "program": "dft", "structure_from": "HSEsol", "calculation": "small strains in a hybrid", "notes": ["The DFT code strained the relaxed crystal in HSEsol. Its stresses are corrected for a coarse k-mesh by runs of r²SCAN."], "values": {"bulk modulus": 51.5}, "minus_measured": {"bulk modulus": -33.9}, "vCPU_hours": 15, "longest_run": "HSEsol relaxation in a fixed cell for the elastic constants (20 atoms, 24 k-points, 6 steps): 7.2 min on 16 vCPUs (Intel Xeon)", "time_is_shared_with": ["HSEsol, Hill's mean"]}, {"method": "PBE0, Hill's mean", "program": "dft", "structure_from": "PBE0", "calculation": "small strains in a hybrid", "notes": ["The DFT code strained the relaxed crystal in PBE0. Its stresses are corrected for a coarse k-mesh by runs of r²SCAN."], "values": {"bulk modulus": 41.1}, "minus_measured": {"bulk modulus": -44.3}, "vCPU_hours": 19, "longest_run": "PBE0 relaxation in a fixed cell for the elastic constants (20 atoms, 20 k-points, 5 steps): 17 min on 16 vCPUs (Intel Xeon)", "time_is_shared_with": ["PBE0, Reuss's bound, as under hydrostatic pressure"]}, {"method": "PBE0, Reuss's bound, as under hydrostatic pressure", "program": "dft", "structure_from": "PBE0", "calculation": "small strains in a hybrid", "notes": ["The DFT code strained the relaxed crystal in PBE0. Its stresses are corrected for a coarse k-mesh by runs of r²SCAN."], "values": {"bulk modulus": 34.2}, "minus_measured": {"bulk modulus": -51.2}, "vCPU_hours": 19, "longest_run": "PBE0 relaxation in a fixed cell for the elastic constants (20 atoms, 20 k-points, 5 steps): 17 min on 16 vCPUs (Intel Xeon)", "time_is_shared_with": ["PBE0, Hill's mean"]}, {"method": "r²SCAN0, Hill's mean", "program": "dft", "structure_from": "r²SCAN0", "calculation": "small strains in a hybrid", "notes": ["The DFT code strained the relaxed crystal in r²SCAN0. Its stresses are corrected for a coarse k-mesh by runs of r²SCAN."], "values": {"bulk modulus": 47.1}, "minus_measured": {"bulk modulus": -38.3}, "vCPU_hours": 10, "longest_run": "r²SCAN0 relaxation in a fixed cell for the elastic constants (20 atoms, 12 k-points, 6 steps): 5.0 min on 16 vCPUs (AMD EPYC)", "time_is_shared_with": ["r²SCAN0, Reuss's bound, as under hydrostatic pressure"]}, {"method": "r²SCAN0, Reuss's bound, as under hydrostatic pressure", "program": "dft", "structure_from": "r²SCAN0", "calculation": "small strains in a hybrid", "notes": ["The DFT code strained the relaxed crystal in r²SCAN0. Its stresses are corrected for a coarse k-mesh by runs of r²SCAN."], "values": {"bulk modulus": 39.7}, "minus_measured": {"bulk modulus": -45.7}, "vCPU_hours": 10, "longest_run": "r²SCAN0 relaxation in a fixed cell for the elastic constants (20 atoms, 12 k-points, 6 steps): 5.0 min on 16 vCPUs (AMD EPYC)", "time_is_shared_with": ["r²SCAN0, Hill's mean"]}, {"method": "r²SCANh, Hill's mean", "program": "dft", "structure_from": "r²SCANh", "calculation": "small strains in a hybrid", "notes": ["The DFT code strained the relaxed crystal in r²SCANh. Its stresses are corrected for a coarse k-mesh by runs of r²SCAN."], "values": {"bulk modulus": 51.9}, "minus_measured": {"bulk modulus": -33.5}, "vCPU_hours": 16, "longest_run": "r²SCANh relaxation in a fixed cell for the elastic constants (20 atoms, 20 k-points, 5 steps): 11 min on 16 vCPUs (Intel Xeon)", "time_is_shared_with": ["r²SCANh, Reuss's bound, as under hydrostatic pressure"]}, {"method": "r²SCANh, Reuss's bound, as under hydrostatic pressure", "program": "dft", "structure_from": "r²SCANh", "calculation": "small strains in a hybrid", "notes": ["The DFT code strained the relaxed crystal in r²SCANh. Its stresses are corrected for a coarse k-mesh by runs of r²SCAN."], "values": {"bulk modulus": 46.0}, "minus_measured": {"bulk modulus": -39.4}, "vCPU_hours": 16, "longest_run": "r²SCANh relaxation in a fixed cell for the elastic constants (20 atoms, 20 k-points, 5 steps): 11 min on 16 vCPUs (Intel Xeon)", "time_is_shared_with": ["r²SCANh, Hill's mean"]}]}}